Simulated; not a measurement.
{"formula": "ZrNiSn", "space_group": "F-43m", "property": "sound and Debye temperature", "units": {"Debye temperature": "K"}, "notes": ["The starting structure is a calculated one from the Materials Project, with 3 atoms in the primitive cell.", "A method without structure_from relaxed the crystal itself. Its time sums all of its runs on this crystal, with any search of magnetic orders. A method with structure_from starts from that ground state, whose runs its time leaves out, and so does one with relaxed_again_from, which then relaxes the crystal by its own method. Runs on elements and free atoms, which many crystals share, are mostly left out too. Machines differ, so like runs' times can differ severalfold. K-points are counted before symmetry."], "measured": [{"quantity": "Debye temperature", "value": 398, "conditions": "from speeds of sound", "source": "quoted by Shastri and Pandey, arXiv:1911.05680, 2019"}], "calculated": {"hybrid functionals": [{"method": "B3LYP, from the polycrystal's moduli", "program": "dft", "structure_from": "B3LYP", "calculation": "small strains in a hybrid", "notes": ["The DFT code strained the relaxed crystal in B3LYP. Its stresses are corrected for a coarse k-mesh by runs of r²SCAN."], "values": {"Debye temperature": 382}, "minus_measured": {"Debye temperature": -16}, "vCPU_hours": 0.45, "longest_run": "r²SCAN relaxation in a fixed cell for the elastic constants (3 atoms, 1,024 k-points, 5 steps): 53 s on 4 vCPUs (AMD EPYC)"}, {"method": "HSE06+D3, from the polycrystal's moduli", "program": "dft", "structure_from": "HSE06+D3", "calculation": "small strains in HSE06", "notes": ["The DFT code strained the relaxed crystal in HSE06+D3. Its stresses are corrected for a coarse k-mesh by runs of r²SCAN+rVV10."], "values": {"Debye temperature": 421}, "minus_measured": {"Debye temperature": 23}, "vCPU_hours": 0.61, "longest_run": "r²SCAN+rVV10 relaxation in a fixed cell for the elastic constants (3 atoms, 1,024 k-points, 5 steps): 1.9 min on 4 vCPUs (AMD EPYC)"}, {"method": "HSE06, from the polycrystal's moduli", "program": "dft", "structure_from": "HSE06", "calculation": "small strains in HSE06", "notes": ["The DFT code strained the relaxed crystal in HSE06. Its stresses are corrected for a coarse k-mesh by runs of r²SCAN."], "values": {"Debye temperature": 402}, "minus_measured": {"Debye temperature": 4}, "vCPU_hours": 0.61, "longest_run": "r²SCAN relaxation in a fixed cell for the elastic constants (3 atoms, 1,024 k-points, 5 steps): 89 s on 4 vCPUs (AMD EPYC)"}, {"method": "HSEsol, from the polycrystal's moduli", "program": "dft", "structure_from": "HSEsol", "calculation": "small strains in a hybrid", "notes": ["The DFT code strained the relaxed crystal in HSEsol. Its stresses are corrected for a coarse k-mesh by runs of r²SCAN."], "values": {"Debye temperature": 412}, "minus_measured": {"Debye temperature": 14}, "vCPU_hours": 0.86, "longest_run": "HSEsol relaxation in a fixed cell for the elastic constants (3 atoms, 5×5×5 k-mesh, 3 steps): 2.2 min on 16 vCPUs (AMD EPYC)"}, {"method": "PBE0, from the polycrystal's moduli", "program": "dft", "structure_from": "PBE0", "calculation": "small strains in a hybrid", "notes": ["The DFT code strained the relaxed crystal in PBE0. Its stresses are corrected for a coarse k-mesh by runs of r²SCAN."], "values": {"Debye temperature": 405}, "minus_measured": {"Debye temperature": 7}, "vCPU_hours": 0.31, "longest_run": "r²SCAN relaxation in a fixed cell for the elastic constants (3 atoms, 1,024 k-points, 5 steps): 53 s on 4 vCPUs (AMD EPYC)"}, {"method": "r²SCAN0, from the polycrystal's moduli", "program": "dft", "structure_from": "r²SCAN0", "calculation": "small strains in a hybrid", "notes": ["The DFT code strained the relaxed crystal in r²SCAN0. Its stresses are corrected for a coarse k-mesh by runs of r²SCAN."], "values": {"Debye temperature": 416}, "minus_measured": {"Debye temperature": 18}, "vCPU_hours": 1.0, "longest_run": "r²SCAN0 relaxation in a fixed cell for the elastic constants (3 atoms, 5×5×5 k-mesh, 3 steps): 2.8 min on 16 vCPUs (AMD EPYC)"}, {"method": "r²SCANh, from the polycrystal's moduli", "program": "dft", "structure_from": "r²SCANh", "calculation": "small strains in a hybrid", "notes": ["The DFT code strained the relaxed crystal in r²SCANh. Its stresses are corrected for a coarse k-mesh by runs of r²SCAN."], "values": {"Debye temperature": 406}, "minus_measured": {"Debye temperature": 8}, "vCPU_hours": 0.37, "longest_run": "r²SCAN relaxation in a fixed cell for the elastic constants (3 atoms, 1,024 k-points, 5 steps): 36 s on 4 vCPUs (AMD EPYC)"}]}}